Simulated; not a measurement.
{"formula": "PbTaSe2", "space_group": "P-6m2", "property": "sound and Debye temperature", "units": {"Debye temperature": "K"}, "notes": ["Where a quantity has two measured values, the differences are from the first that is of the same thing as the calculation.", "The starting structure is a measured one from the Crystallography Open Database, with 4 atoms in the primitive cell.", "Each ground state has the lowest of a few collinear magnetic orders, which needn't be the real crystal's.", "A method without structure_from relaxed the crystal itself. Its time sums all of its runs on this crystal, with any search of magnetic orders. A method with structure_from starts from that ground state, whose runs its time leaves out, and so does one with relaxed_again_from, which then relaxes the crystal by its own method. Runs on elements and free atoms, which many crystals share, are mostly left out too. Machines differ, so like runs' times can differ severalfold. K-points are counted before symmetry."], "notes_on_several_methods": [{"methods": ["B3LYP, from the polycrystal's moduli", "PBE0, from the polycrystal's moduli", "r²SCAN0, from the polycrystal's moduli", "r²SCANh, from the polycrystal's moduli"], "note": "With unscreened exchange a metal's shear constants may be further off."}, {"methods": ["B3LYP, from the polycrystal's moduli", "HSE06+D3, from the polycrystal's moduli", "HSE06, from the polycrystal's moduli", "HSEsol, from the polycrystal's moduli", "PBE0, from the polycrystal's moduli", "r²SCAN0, from the polycrystal's moduli", "r²SCANh, from the polycrystal's moduli"], "note": "Those differ slightly, which adds to the error of any difference between the runs, and can by itself fail a check."}], "measured": [{"quantity": "Debye temperature", "value": 161, "conditions": "from the low-temperature heat capacity, on a single crystal", "source": "Zhang et al., arXiv:1511.04673, 2015"}, {"quantity": "Debye temperature", "value": 144, "conditions": "from the low-temperature heat capacity, on a single crystal", "source": "Sankar et al., arXiv:1511.05295, 2015"}], "calculated": {"the local density approximation": [{"method": "LDA, from the elastic constants", "program": "our DFT code", "structure_from": "LDA", "calculation": "Christoffel's equation for sound", "values": {"Debye temperature": 162}, "minus_measured": {"Debye temperature": 1}, "vCPU_hours": 0.59, "longest_run": "Our DFT code, LDA relaxation in a fixed cell for the elastic constants (4 atoms, 3,872 k-points, 5 steps): 61 s on 16 vCPUs (AMD EPYC)"}], "GGAs": [{"method": "AM05, from the elastic constants", "program": "VASP 6.6.1", "structure_from": "AM05", "calculation": "Christoffel's equation for sound", "values": {"Debye temperature": 164}, "minus_measured": {"Debye temperature": 3}}, {"method": "BLYP, from the elastic constants", "program": "our DFT code", "structure_from": "BLYP", "calculation": "Christoffel's equation for sound", "values": {"Debye temperature": 176}, "minus_measured": {"Debye temperature": 15}, "vCPU_hours": 1.1, "longest_run": "Our DFT code, BLYP relaxation in a fixed cell for the elastic constants (4 atoms, 3,528 k-points, 5 steps): 2.6 min on 16 vCPUs (Intel Xeon)"}, {"method": "PBE, from the elastic constants", "program": "our DFT code", "structure_from": "PBE", "calculation": "Christoffel's equation for sound", "values": {"Debye temperature": 166}, "minus_measured": {"Debye temperature": 5}, "vCPU_hours": 0.6, "longest_run": "Our DFT code, PBE relaxation in a fixed cell for the elastic constants (4 atoms, 3,528 k-points, 5 steps): 65 s on 16 vCPUs (AMD EPYC)"}, {"method": "PBEsol, from the elastic constants", "program": "our DFT code", "structure_from": "PBEsol", "calculation": "Christoffel's equation for sound", "values": {"Debye temperature": 157}, "minus_measured": {"Debye temperature": -4}, "vCPU_hours": 0.54, "longest_run": "Our DFT code, PBEsol relaxation in a fixed cell for the elastic constants (4 atoms, 3,872 k-points, 5 steps): 49 s on 16 vCPUs (AMD EPYC)"}, {"method": "revPBE, from the elastic constants", "program": "our DFT code", "structure_from": "revPBE", "calculation": "Christoffel's equation for sound", "values": {"Debye temperature": 167}, "minus_measured": {"Debye temperature": 6}, "vCPU_hours": 0.85, "longest_run": "Our DFT code, revPBE relaxation in a fixed cell for the elastic constants (4 atoms, 3,528 k-points, 5 steps): 82 s on 16 vCPUs (AMD EPYC)"}, {"method": "RPBE, from the elastic constants", "program": "our DFT code", "structure_from": "RPBE", "calculation": "Christoffel's equation for sound", "values": {"Debye temperature": 168}, "minus_measured": {"Debye temperature": 7}, "vCPU_hours": 1.1, "longest_run": "Our DFT code, RPBE relaxation in a fixed cell for the elastic constants (4 atoms, 3,528 k-points, 6 steps): 2.1 min on 16 vCPUs (Intel Xeon)"}], "GGAs with dispersion forces": [{"method": "BEEF-vdW, from the elastic constants", "program": "VASP 6.6.1", "structure_from": "BEEF-vdW", "calculation": "Christoffel's equation for sound", "values": {"Debye temperature": 165}, "minus_measured": {"Debye temperature": 4}}, {"method": "optB86b-vdW, from the elastic constants", "program": "VASP 6.6.1", "structure_from": "optB86b-vdW", "calculation": "Christoffel's equation for sound", "values": {"Debye temperature": 151}, "minus_measured": {"Debye temperature": -10}}, {"method": "optB88-vdW, from the elastic constants", "program": "VASP 6.6.1", "structure_from": "optB88-vdW", "calculation": "Christoffel's equation for sound", "values": {"Debye temperature": 160}, "minus_measured": {"Debye temperature": -1}}, {"method": "PBE+D3, from the elastic constants", "program": "our DFT code", "structure_from": "PBE+D3", "calculation": "Christoffel's equation for sound", "values": {"Debye temperature": 147}, "minus_measured": {"Debye temperature": -14}, "vCPU_hours": 0.64, "longest_run": "Our DFT code, PBE+D3 relaxation in a fixed cell for the elastic constants (4 atoms, 3,872 k-points, 5 steps): 64 s on 16 vCPUs (AMD EPYC)"}, {"method": "rev-vdW-DF2, from the elastic constants", "program": "VASP 6.6.1", "structure_from": "rev-vdW-DF2", "calculation": "Christoffel's equation for sound", "values": {"Debye temperature": 155}, "minus_measured": {"Debye temperature": -6}}, {"method": "revPBE+D3, from the elastic constants", "program": "our DFT code", "structure_from": "revPBE+D3", "calculation": "Christoffel's equation for sound", "values": {"Debye temperature": 127}, "minus_measured": {"Debye temperature": -34}, "vCPU_hours": 0.83, "longest_run": "Our DFT code, revPBE+D3 relaxation in a fixed cell for the elastic constants (4 atoms, 3,872 k-points, 6 steps): 75 s on 16 vCPUs (AMD EPYC)"}, {"method": "rVV10, from the elastic constants", "program": "VASP 6.6.1", "structure_from": "rVV10", "calculation": "Christoffel's equation for sound", "values": {"Debye temperature": 161}, "minus_measured": {"Debye temperature": 0}}, {"method": "vdW-DF-cx, from the elastic constants", "program": "VASP 6.6.1", "structure_from": "vdW-DF-cx", "calculation": "Christoffel's equation for sound", "values": {"Debye temperature": 142}, "minus_measured": {"Debye temperature": -19}}, {"method": "vdW-DF2, from the elastic constants", "program": "VASP 6.6.1", "structure_from": "vdW-DF2", "calculation": "Christoffel's equation for sound", "values": {"Debye temperature": 166}, "minus_measured": {"Debye temperature": 5}}, {"method": "vdW-DF3-opt2, from the elastic constants", "program": "VASP 6.6.1", "structure_from": "vdW-DF3-opt2", "calculation": "Christoffel's equation for sound", "values": {"Debye temperature": 154}, "minus_measured": {"Debye temperature": -7}}], "meta-GGAs": [{"method": "LAK, from the elastic constants", "program": "VASP 6.6.1", "structure_from": "LAK", "calculation": "Christoffel's equation for sound", "values": {"Debye temperature": 178}, "minus_measured": {"Debye temperature": 17}}, {"method": "MS2, from the elastic constants", "program": "VASP 6.6.1", "structure_from": "MS2", "calculation": "Christoffel's equation for sound", "values": {"Debye temperature": 158}, "minus_measured": {"Debye temperature": -3}}, {"method": "OFR2, from the elastic constants", "program": "VASP 6.6.1", "structure_from": "OFR2", "calculation": "Christoffel's equation for sound", "values": {"Debye temperature": 157}, "minus_measured": {"Debye temperature": -4}}, {"method": "revTPSS, from the elastic constants", "program": "VASP 6.6.1", "structure_from": "revTPSS", "calculation": "Christoffel's equation for sound", "values": {"Debye temperature": 102}, "minus_measured": {"Debye temperature": -59}}, {"method": "r²SCAN+D3, from the elastic constants", "program": "our DFT code", "structure_from": "r²SCAN+D3", "calculation": "Christoffel's equation for sound", "values": {"Debye temperature": 158}, "minus_measured": {"Debye temperature": -3}, "vCPU_hours": 1.4, "longest_run": "Our DFT code, r²SCAN+D3 relaxation in a fixed cell for the elastic constants (4 atoms, 3,528 k-points, 5 steps): 2.7 min on 16 vCPUs (Intel Xeon)"}, {"method": "r²SCAN+D4, from the elastic constants", "program": "our DFT code", "structure_from": "r²SCAN+D4", "calculation": "Christoffel's equation for sound", "values": {"Debye temperature": 162}, "minus_measured": {"Debye temperature": 1}, "vCPU_hours": 1.2, "longest_run": "Our DFT code, r²SCAN+D4 relaxation in a fixed cell for the elastic constants (4 atoms, 3,528 k-points, 5 steps): 2.2 min on 16 vCPUs (AMD EPYC)"}, {"method": "r²SCAN+rVV10, from the elastic constants", "program": "our DFT code", "structure_from": "r²SCAN+rVV10", "calculation": "Christoffel's equation for sound", "values": {"Debye temperature": 155}, "minus_measured": {"Debye temperature": -6}, "vCPU_hours": 1.0, "longest_run": "Our DFT code, r²SCAN+rVV10 relaxation in a fixed cell for the elastic constants (4 atoms, 3,528 k-points, 5 steps): 95 s on 16 vCPUs (AMD EPYC)"}, {"method": "r²SCAN, from the elastic constants", "program": "our DFT code", "structure_from": "r²SCAN", "calculation": "Christoffel's equation for sound", "values": {"Debye temperature": 167}, "minus_measured": {"Debye temperature": 6}, "vCPU_hours": 1.7, "longest_run": "Our DFT code, r²SCAN relaxation in a fixed cell for the elastic constants (4 atoms, 3,528 k-points, 5 steps): 2.8 min on 16 vCPUs (AMD EPYC)"}, {"method": "r²SCAN, from the elastic constants", "program": "VASP 6.6.1", "structure_from": "r²SCAN", "calculation": "Christoffel's equation for sound", "values": {"Debye temperature": 167}, "minus_measured": {"Debye temperature": 6}}, {"method": "SCAN, from the elastic constants", "program": "VASP 6.6.1", "structure_from": "SCAN", "calculation": "Christoffel's equation for sound", "values": {"Debye temperature": 172}, "minus_measured": {"Debye temperature": 11}}], "hybrid functionals": [{"method": "B3LYP, from the polycrystal's moduli", "program": "our DFT code", "structure_from": "B3LYP", "calculation": "small strains in a hybrid", "magnetic_order_of_its_ground_state": "ferromagnetic, too faint to trust", "values": {"Debye temperature": 195}, "minus_measured": {"Debye temperature": 34}, "vCPU_hours": 33, "longest_run": "Our DFT code, B3LYP relaxation in a fixed cell for the elastic constants (4 atoms, 324 k-points, spin-polarised, 3 steps): 15 min on 16 vCPUs (AMD EPYC)", "notes_on_the_results": {"notes": ["Our DFT code strained the relaxed crystal in B3LYP. Its largest moment is 0.10 μB. Its stresses are corrected for a coarse k-mesh by runs of r²SCAN.", "With 400 k-points on the coarse mesh in place of 324, the bulk and shear moduli are 57.9 and 25.7 GPa, and single strains' stiffnesses move by up to 6%."]}}, {"method": "HSE06+D3, from the polycrystal's moduli", "program": "our DFT code", "structure_from": "HSE06+D3", "calculation": "small strains in HSE06", "magnetic_order_of_its_ground_state": "ferromagnetic, too faint to trust", "values": {"Debye temperature": 182}, "minus_measured": {"Debye temperature": 21}, "vCPU_hours": 22, "longest_run": "Our DFT code, r²SCAN+rVV10 relaxation in a fixed cell for the elastic constants (4 atoms, 3,872 k-points, spin-polarised, 6 steps): 7.9 min on 16 vCPUs (AMD EPYC)", "notes_on_the_results": {"notes": ["Our DFT code strained the relaxed crystal in HSE06+D3. Its largest moment is 0.08 μB. Its stresses are corrected for a coarse k-mesh by runs of r²SCAN+rVV10.", "With 400 k-points on the coarse mesh in place of 324, the bulk and shear moduli are 78.0 and 23.8 GPa, and single strains' stiffnesses move by up to 7%."]}}, {"method": "HSE06, from the polycrystal's moduli", "program": "our DFT code", "structure_from": "HSE06", "calculation": "small strains in HSE06", "magnetic_order_of_its_ground_state": "ferromagnetic, too faint to trust", "values": {"Debye temperature": 189}, "minus_measured": {"Debye temperature": 28}, "vCPU_hours": 33, "longest_run": "Our DFT code, r²SCAN relaxation in a fixed cell for the elastic constants (4 atoms, 3,528 k-points, spin-polarised, 4 steps): 19 min on 16 vCPUs (Intel Xeon)", "notes_on_the_results": {"notes": ["Our DFT code strained the relaxed crystal in HSE06. Its largest moment is 0.09 μB. Its stresses are corrected for a coarse k-mesh by runs of r²SCAN.", "With 400 k-points on the coarse mesh in place of 324, the bulk and shear moduli are 66.3 and 25.2 GPa, and single strains' stiffnesses move by up to 2%."]}}, {"method": "HSEsol, from the polycrystal's moduli", "program": "our DFT code", "structure_from": "HSEsol", "calculation": "small strains in a hybrid", "magnetic_order_of_its_ground_state": "ferromagnetic, too faint to trust", "values": {"Debye temperature": 191}, "minus_measured": {"Debye temperature": 30}, "vCPU_hours": 23, "longest_run": "Our DFT code, HSEsol relaxation in a fixed cell for the elastic constants (4 atoms, 324 k-points, spin-polarised, 3 steps): 11 min on 16 vCPUs (Intel Xeon)", "notes_on_the_results": {"notes": ["Our DFT code strained the relaxed crystal in HSEsol. Its largest moment is 0.09 μB. Its stresses are corrected for a coarse k-mesh by runs of r²SCAN.", "With 400 k-points on the coarse mesh in place of 324, the bulk and shear moduli are 72.6 and 25.8 GPa, and single strains' stiffnesses move by up to 3%."]}}, {"method": "PBE0, from the polycrystal's moduli", "program": "our DFT code", "structure_from": "PBE0", "calculation": "small strains in a hybrid", "magnetic_order_of_its_ground_state": "ferromagnetic, too faint to trust", "notes": ["Our DFT code strained the relaxed crystal in PBE0. Its largest moment is 0.09 μB. Its stresses are corrected for a coarse k-mesh by runs of r²SCAN."], "values": {"Debye temperature": 193}, "minus_measured": {"Debye temperature": 32}, "vCPU_hours": 26, "longest_run": "Our DFT code, r²SCAN relaxation in a fixed cell for the elastic constants (4 atoms, 3,528 k-points, spin-polarised, 4 steps): 9.3 min on 16 vCPUs (Intel Xeon)", "notes_on_the_results": {"notes": ["With 400 k-points on the coarse mesh in place of 324, the bulk and shear moduli are 67.0 and 25.8 GPa, and single strains' stiffnesses move by up to 8%."]}}, {"method": "r²SCAN0, from the polycrystal's moduli", "program": "our DFT code", "structure_from": "r²SCAN0", "calculation": "small strains in a hybrid", "magnetic_order_of_its_ground_state": "ferromagnetic, too faint to trust", "values": {"Debye temperature": 195}, "minus_measured": {"Debye temperature": 34}, "vCPU_hours": 28, "longest_run": "Our DFT code, r²SCAN0 relaxation in a fixed cell for the elastic constants (4 atoms, 324 k-points, spin-polarised, 3 steps): 13 min on 16 vCPUs (AMD EPYC)", "notes_on_the_results": {"notes": ["Our DFT code strained the relaxed crystal in r²SCAN0. Its largest moment is 0.09 μB. Its stresses are corrected for a coarse k-mesh by runs of r²SCAN.", "With 400 k-points on the coarse mesh in place of 324, the bulk and shear moduli are 69.6 and 26.3 GPa, and single strains' stiffnesses move by up to 10%."]}}, {"method": "r²SCANh, from the polycrystal's moduli", "program": "our DFT code", "structure_from": "r²SCANh", "calculation": "small strains in a hybrid", "magnetic_order_of_its_ground_state": "ferromagnetic, too faint to trust", "values": {"Debye temperature": 188}, "minus_measured": {"Debye temperature": 27}, "vCPU_hours": 30, "longest_run": "Our DFT code, r²SCANh relaxation in a fixed cell for the elastic constants (4 atoms, 324 k-points, spin-polarised, 3 steps): 13 min on 16 vCPUs (Intel Xeon)", "notes_on_the_results": {"notes": ["Our DFT code strained the relaxed crystal in r²SCANh. Its largest moment is 0.09 μB. Its stresses are corrected for a coarse k-mesh by runs of r²SCAN.", "With 400 k-points on the coarse mesh in place of 324, the bulk and shear moduli are 67.7 and 25.1 GPa, and single strains' stiffnesses move by up to 4%."]}}]}}